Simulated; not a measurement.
{"formula": "Ti2CS", "space_group": "P6_3/mmc", "property": "sound and Debye temperature", "units": {"Debye temperature": "K"}, "notes": ["The starting structure is a measured one from the Crystallography Open Database, with 8 atoms in the primitive cell.", "A method without structure_from relaxed the crystal itself. Its time sums all of its runs on this crystal, with any search of magnetic orders. A method with structure_from starts from that ground state, whose runs its time leaves out, and so does one with relaxed_again_from, which then relaxes the crystal by its own method. Runs on elements and free atoms, which many crystals share, are mostly left out too. Machines differ, so like runs' times can differ severalfold. K-points are counted before symmetry."], "notes_on_several_methods": [{"methods": ["B3LYP, from the polycrystal's moduli", "PBE0, from the polycrystal's moduli", "r²SCAN0, from the polycrystal's moduli", "r²SCANh, from the polycrystal's moduli"], "note": "With unscreened exchange a metal's shear constants may be further off."}, {"methods": ["B3LYP, from the polycrystal's moduli", "HSEsol, from the polycrystal's moduli", "PBE0, from the polycrystal's moduli", "r²SCAN0, from the polycrystal's moduli", "r²SCANh, from the polycrystal's moduli"], "note": "Those differ slightly, which adds to the error of any difference between the runs, and can by itself fail a check."}], "caution": "Some of these results are doubtful; see the notes after them.", "measured": [{"quantity": "Debye temperature", "value": 765, "conditions": "from the low-temperature heat capacity, on a polycrystal", "source": "Scabarozi et al., Journal of Applied Physics, 2008"}], "calculated": {"the local density approximation": [{"method": "LDA, from the elastic constants", "program": "our DFT code", "structure_from": "LDA", "calculation": "Christoffel's equation for sound", "values": {"Debye temperature": 803}, "minus_measured": {"Debye temperature": 38}, "vCPU_hours": 0.3, "longest_run": "Our DFT code, LDA relaxation in a fixed cell for the elastic constants (8 atoms, 2,904 k-points, 4 steps): 29 s on 16 vCPUs (AMD EPYC)"}], "GGAs": [{"method": "AM05, from the elastic constants", "program": "VASP 6.6.1", "structure_from": "AM05", "calculation": "Christoffel's equation for sound", "values": {"Debye temperature": 787}, "minus_measured": {"Debye temperature": 22}}, {"method": "BLYP, from the elastic constants", "program": "our DFT code", "structure_from": "BLYP", "calculation": "Christoffel's equation for sound", "values": {"Debye temperature": 718}, "minus_measured": {"Debye temperature": -47}, "vCPU_hours": 0.38, "longest_run": "Our DFT code, BLYP relaxation in a fixed cell for the elastic constants (8 atoms, 2,646 k-points, 4 steps): 30 s on 16 vCPUs (AMD EPYC)"}, {"method": "PBE, from the elastic constants", "program": "our DFT code", "structure_from": "PBE", "calculation": "Christoffel's equation for sound", "values": {"Debye temperature": 758}, "minus_measured": {"Debye temperature": -7}, "vCPU_hours": 0.44, "longest_run": "Our DFT code, PBE relaxation in a fixed cell for the elastic constants (8 atoms, 2,646 k-points, 4 steps): 51 s on 16 vCPUs (Intel Xeon)"}, {"method": "PBEsol, from the elastic constants", "program": "our DFT code", "structure_from": "PBEsol", "calculation": "Christoffel's equation for sound", "values": {"Debye temperature": 786}, "minus_measured": {"Debye temperature": 21}, "vCPU_hours": 0.37, "longest_run": "Our DFT code, PBEsol relaxation in a fixed cell for the elastic constants (8 atoms, 2,646 k-points, 4 steps): 41 s on 16 vCPUs (Intel Xeon)"}, {"method": "revPBE, from the elastic constants", "program": "our DFT code", "structure_from": "revPBE", "calculation": "Christoffel's equation for sound", "values": {"Debye temperature": 745}, "minus_measured": {"Debye temperature": -20}, "vCPU_hours": 0.58, "longest_run": "Our DFT code, revPBE relaxation in a fixed cell for the elastic constants (8 atoms, 2,646 k-points, 4 steps): 63 s on 16 vCPUs (Intel Xeon)"}, {"method": "RPBE, from the elastic constants", "program": "our DFT code", "structure_from": "RPBE", "calculation": "Christoffel's equation for sound", "values": {"Debye temperature": 740}, "minus_measured": {"Debye temperature": -25}, "vCPU_hours": 0.61, "longest_run": "Our DFT code, RPBE relaxation in a fixed cell for the elastic constants (8 atoms, 2,646 k-points, 5 steps): 78 s on 16 vCPUs (Intel Xeon)"}], "GGAs with dispersion forces": [{"method": "BEEF-vdW, from the elastic constants", "program": "VASP 6.6.1", "structure_from": "BEEF-vdW", "calculation": "Christoffel's equation for sound", "values": {"Debye temperature": 755}, "minus_measured": {"Debye temperature": -10}}, {"method": "optB86b-vdW, from the elastic constants", "program": "VASP 6.6.1", "structure_from": "optB86b-vdW", "calculation": "Christoffel's equation for sound", "values": {"Debye temperature": 772}, "minus_measured": {"Debye temperature": 7}}, {"method": "optB88-vdW, from the elastic constants", "program": "VASP 6.6.1", "structure_from": "optB88-vdW", "calculation": "Christoffel's equation for sound", "values": {"Debye temperature": 758}, "minus_measured": {"Debye temperature": -7}}, {"method": "PBE+D3, from the elastic constants", "program": "our DFT code", "structure_from": "PBE+D3", "calculation": "Christoffel's equation for sound", "values": {"Debye temperature": 789}, "minus_measured": {"Debye temperature": 24}, "vCPU_hours": 0.44, "longest_run": "Our DFT code, PBE+D3 relaxation in a fixed cell for the elastic constants (8 atoms, 2,646 k-points, 4 steps): 58 s on 16 vCPUs (AMD EPYC)"}, {"method": "rev-vdW-DF2, from the elastic constants", "program": "VASP 6.6.1", "structure_from": "rev-vdW-DF2", "calculation": "Christoffel's equation for sound", "values": {"Debye temperature": 771}, "minus_measured": {"Debye temperature": 6}}, {"method": "revPBE+D3, from the elastic constants", "program": "our DFT code", "structure_from": "revPBE+D3", "calculation": "Christoffel's equation for sound", "values": {"Debye temperature": 806}, "minus_measured": {"Debye temperature": 41}, "vCPU_hours": 0.32, "longest_run": "Our DFT code, revPBE+D3 relaxation in a fixed cell for the elastic constants (8 atoms, 2,904 k-points, 4 steps): 29 s on 16 vCPUs (AMD EPYC)"}, {"method": "rVV10, from the elastic constants", "program": "VASP 6.6.1", "structure_from": "rVV10", "calculation": "Christoffel's equation for sound", "values": {"Debye temperature": 742}, "minus_measured": {"Debye temperature": -23}}, {"method": "vdW-DF-cx, from the elastic constants", "program": "VASP 6.6.1", "structure_from": "vdW-DF-cx", "calculation": "Christoffel's equation for sound", "values": {"Debye temperature": 781}, "minus_measured": {"Debye temperature": 16}}, {"method": "vdW-DF2, from the elastic constants", "program": "VASP 6.6.1", "structure_from": "vdW-DF2", "calculation": "Christoffel's equation for sound", "values": {"Debye temperature": 703}, "minus_measured": {"Debye temperature": -62}}, {"method": "vdW-DF3-opt2, from the elastic constants", "program": "VASP 6.6.1", "structure_from": "vdW-DF3-opt2", "calculation": "Christoffel's equation for sound", "values": {"Debye temperature": 774}, "minus_measured": {"Debye temperature": 9}}], "meta-GGAs": [{"method": "LAK, from the elastic constants", "program": "VASP 6.6.1", "structure_from": "LAK", "calculation": "Christoffel's equation for sound", "values": {"Debye temperature": 775}, "minus_measured": {"Debye temperature": 10}}, {"method": "MS2, from the elastic constants", "program": "VASP 6.6.1", "structure_from": "MS2", "calculation": "Christoffel's equation for sound", "values": {"Debye temperature": 786}, "minus_measured": {"Debye temperature": 21}}, {"method": "OFR2, from the elastic constants", "program": "VASP 6.6.1", "structure_from": "OFR2", "calculation": "Christoffel's equation for sound", "values": {"Debye temperature": 775}, "minus_measured": {"Debye temperature": 10}}, {"method": "revTPSS, from the elastic constants", "program": "VASP 6.6.1", "structure_from": "revTPSS", "calculation": "Christoffel's equation for sound", "values": {"Debye temperature": 781}, "minus_measured": {"Debye temperature": 16}}, {"method": "r²SCAN+D3, from the elastic constants", "program": "our DFT code", "structure_from": "r²SCAN+D3", "calculation": "Christoffel's equation for sound", "values": {"Debye temperature": 793}, "minus_measured": {"Debye temperature": 28}, "vCPU_hours": 0.74, "longest_run": "Our DFT code, r²SCAN+D3 relaxation in a fixed cell for the elastic constants (8 atoms, 2,646 k-points, 4 steps): 97 s on 16 vCPUs (Intel Xeon)"}, {"method": "r²SCAN+D4, from the elastic constants", "program": "our DFT code", "structure_from": "r²SCAN+D4", "calculation": "Christoffel's equation for sound", "values": {"Debye temperature": 786}, "minus_measured": {"Debye temperature": 21}, "vCPU_hours": 1.1, "longest_run": "Our DFT code, r²SCAN+D4 relaxation in a fixed cell for the elastic constants (8 atoms, 2,646 k-points, 5 steps): 2.6 min on 16 vCPUs (Intel Xeon)"}, {"method": "r²SCAN+rVV10, from the elastic constants", "program": "our DFT code", "structure_from": "r²SCAN+rVV10", "calculation": "Christoffel's equation for sound", "values": {"Debye temperature": 786}, "minus_measured": {"Debye temperature": 21}, "vCPU_hours": 1.2, "longest_run": "Our DFT code, r²SCAN+rVV10 relaxation in a fixed cell for the elastic constants (8 atoms, 2,646 k-points, 4 steps): 2.2 min on 16 vCPUs (Intel Xeon)"}, {"method": "r²SCAN, from the elastic constants", "program": "our DFT code", "structure_from": "r²SCAN", "calculation": "Christoffel's equation for sound", "values": {"Debye temperature": 778}, "minus_measured": {"Debye temperature": 13}, "vCPU_hours": 1.1, "longest_run": "Our DFT code, r²SCAN relaxation in a fixed cell for the elastic constants (8 atoms, 2,646 k-points, 4 steps): 1.7 min on 16 vCPUs (Intel Xeon)"}, {"method": "r²SCAN, from the elastic constants", "program": "VASP 6.6.1", "structure_from": "r²SCAN", "calculation": "Christoffel's equation for sound", "values": {"Debye temperature": 778}, "minus_measured": {"Debye temperature": 13}}, {"method": "SCAN, from the elastic constants", "program": "VASP 6.6.1", "structure_from": "SCAN", "calculation": "Christoffel's equation for sound", "values": {"Debye temperature": 784}, "minus_measured": {"Debye temperature": 19}}], "hybrid functionals": [{"method": "B3LYP, from the polycrystal's moduli", "program": "our DFT code", "structure_from": "B3LYP", "calculation": "small strains in a hybrid", "notes": ["Our DFT code strained the relaxed crystal in B3LYP. Its stresses are corrected for a coarse k-mesh by runs of r²SCAN."], "caution": "Some of these results are doubtful; see the notes after them.", "values": {"Debye temperature": 739}, "minus_measured": {"Debye temperature": -26}, "vCPU_hours": 5.6, "longest_run": "Our DFT code, B3LYP relaxation in a fixed cell for the elastic constants (8 atoms, 192 k-points, 5 steps): 3.6 min on 16 vCPUs (AMD EPYC)", "notes_on_the_results": {"notes": ["With 243 k-points on the coarse mesh in place of 192, the bulk and shear moduli are 180 and 127 GPa, and single strains' stiffnesses move by up to 3%."]}}, {"method": "HSE06+D3, from the polycrystal's moduli", "program": "our DFT code", "structure_from": "HSE06+D3", "calculation": "small strains in HSE06", "notes": ["Our DFT code strained the relaxed crystal in HSE06+D3. Its stresses are corrected for a coarse k-mesh by runs of r²SCAN+rVV10."], "caution": "Some of these results are doubtful; see the notes after them.", "values": {"Debye temperature": 835}, "minus_measured": {"Debye temperature": 70}, "vCPU_hours": 3.4, "longest_run": "Our DFT code, HSE06+D3 relaxation in a fixed cell for the elastic constants (8 atoms, 192 k-points, 4 steps): 2.4 min on 16 vCPUs (Intel Xeon)", "notes_on_the_results": {"notes": ["With 243 k-points on the coarse mesh in place of 192, the bulk and shear moduli are 220 and 166 GPa, and single strains' stiffnesses move by up to 1%."]}}, {"method": "HSE06, from the polycrystal's moduli", "program": "our DFT code", "structure_from": "HSE06", "calculation": "small strains in HSE06", "notes": ["Our DFT code strained the relaxed crystal in HSE06. Its stresses are corrected for a coarse k-mesh by runs of r²SCAN."], "caution": "Some of these results are doubtful; see the notes after them.", "values": {"Debye temperature": 795}, "minus_measured": {"Debye temperature": 30}, "vCPU_hours": 3.7, "longest_run": "Our DFT code, HSE06 relaxation in a fixed cell for the elastic constants (8 atoms, 192 k-points, 4 steps): 2.2 min on 16 vCPUs (AMD EPYC)", "notes_on_the_results": {"notes": ["With 243 k-points on the coarse mesh in place of 192, the bulk and shear moduli are 200 and 148 GPa, and single strains' stiffnesses move by up to 1%."]}}, {"method": "HSEsol, from the polycrystal's moduli", "program": "our DFT code", "structure_from": "HSEsol", "calculation": "small strains in a hybrid", "notes": ["Our DFT code strained the relaxed crystal in HSEsol. Its stresses are corrected for a coarse k-mesh by runs of r²SCAN."], "caution": "Some of these results are doubtful; see the notes after them.", "values": {"Debye temperature": 814}, "minus_measured": {"Debye temperature": 49}, "vCPU_hours": 5.0, "longest_run": "Our DFT code, HSEsol relaxation in a fixed cell for the elastic constants (8 atoms, 192 k-points, 4 steps): 3.6 min on 16 vCPUs (Intel Xeon)", "notes_on_the_results": {"notes": ["With 243 k-points on the coarse mesh in place of 192, the bulk and shear moduli are 211 and 156 GPa, and single strains' stiffnesses move by up to 1%."]}}, {"method": "PBE0, from the polycrystal's moduli", "program": "our DFT code", "structure_from": "PBE0", "calculation": "small strains in a hybrid", "notes": ["Our DFT code strained the relaxed crystal in PBE0. Its stresses are corrected for a coarse k-mesh by runs of r²SCAN."], "caution": "Some of these results are doubtful; see the notes after them.", "values": {"Debye temperature": 777}, "minus_measured": {"Debye temperature": 12}, "vCPU_hours": 4.7, "longest_run": "Our DFT code, PBE0 relaxation in a fixed cell for the elastic constants (8 atoms, 192 k-points, 5 steps): 3.3 min on 16 vCPUs (AMD EPYC)", "notes_on_the_results": {"notes": ["With 243 k-points on the coarse mesh in place of 192, the bulk and shear moduli are 200 and 144 GPa, and single strains' stiffnesses move by up to 6%."]}}, {"method": "r²SCAN0, from the polycrystal's moduli", "program": "our DFT code", "structure_from": "r²SCAN0", "calculation": "small strains in a hybrid", "notes": ["Our DFT code strained the relaxed crystal in r²SCAN0. Its stresses are corrected for a coarse k-mesh by runs of r²SCAN."], "caution": "Some of these results are doubtful; see the notes after them.", "values": {"Debye temperature": 783}, "minus_measured": {"Debye temperature": 18}, "vCPU_hours": 6.5, "longest_run": "Our DFT code, r²SCAN0 relaxation in a fixed cell for the elastic constants (8 atoms, 192 k-points, 4 steps): 6.1 min on 16 vCPUs (AMD EPYC)", "notes_on_the_results": {"notes": ["With 243 k-points on the coarse mesh in place of 192, the bulk and shear moduli are 203 and 146 GPa, and single strains' stiffnesses move by up to 5%."]}}, {"method": "r²SCANh, from the polycrystal's moduli", "program": "our DFT code", "structure_from": "r²SCANh", "calculation": "small strains in a hybrid", "notes": ["Our DFT code strained the relaxed crystal in r²SCANh. Its stresses are corrected for a coarse k-mesh by runs of r²SCAN."], "caution": "Some of these results are doubtful; see the notes after them.", "values": {"Debye temperature": 786}, "minus_measured": {"Debye temperature": 21}, "vCPU_hours": 4.6, "longest_run": "Our DFT code, r²SCANh relaxation in a fixed cell for the elastic constants (8 atoms, 192 k-points, 5 steps): 4.3 min on 16 vCPUs (Intel Xeon)", "notes_on_the_results": {"notes": ["With 243 k-points on the coarse mesh in place of 192, the bulk and shear moduli are 195 and 145 GPa, and single strains' stiffnesses move by up to 2%."]}}]}, "notes_on_the_results": {"notes_on_several_methods": [{"methods": ["B3LYP, from the polycrystal's moduli", "HSE06+D3, from the polycrystal's moduli", "HSE06, from the polycrystal's moduli", "HSEsol, from the polycrystal's moduli", "PBE0, from the polycrystal's moduli", "r²SCAN0, from the polycrystal's moduli", "r²SCANh, from the polycrystal's moduli"], "note": "r²SCAN has next to no gap there, so that correction is rough."}]}}